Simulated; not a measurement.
{"formula": "PrLuSe3", "space_group": "Cmcm", "property": "cell", "units": {"volume": "Å³ per atom", "a": "Å", "b": "Å", "c": "Å"}, "notes": ["The measured volume is a single paper's, mostly at room temperature, and other papers' can differ from it by 1 or 2%.", "A calculated cell leaves out zero-point and thermal expansion, unless its method names them.", "The starting structure is a measured one from the Crystallography Open Database, with 10 atoms in the primitive cell.", "Our PAW files hold the 4f electrons of Pr in the core, as those of a trivalent ion, so its 4f moments and levels are left out unless a method treats that shell by name.", "A method without structure_from relaxed the crystal itself. Its time sums all of its runs on this crystal, with any search of magnetic orders. A method with structure_from starts from that ground state, whose runs its time leaves out, and so does one with relaxed_again_from, which then relaxes the crystal by its own method. Runs on elements and free atoms, which many crystals share, are mostly left out too. Machines differ, so like runs' times can differ severalfold. K-points are counted before symmetry."], "measured": [{"quantity": "volume", "value": 25.67, "conditions": "at 193 K", "source": "Jin et al., Inorganic Chemistry, 2007; COD 4338939"}, {"quantity": "a", "value": 4.005, "conditions": "at 193 K", "source": "Jin et al., Inorganic Chemistry, 2007; COD 4338939"}, {"quantity": "b", "value": 12.996, "conditions": "at 193 K", "source": "Jin et al., Inorganic Chemistry, 2007; COD 4338939"}, {"quantity": "c", "value": 9.865, "conditions": "at 193 K", "source": "Jin et al., Inorganic Chemistry, 2007; COD 4338939"}], "calculated": {"the local density approximation": [{"method": "LDA", "program": "our DFT code", "values": {"volume": 24.67, "a": 3.954, "b": 12.774, "c": 9.771}, "minus_measured": {"volume": -1.0, "a": -0.051, "b": -0.222, "c": -0.094}, "volume_above_measured_percent": -3.9, "vCPU_hours": 0.16, "longest_run": "Our DFT code, LDA relaxation (10 atoms, 96 k-points, 5 steps): 40 s on 4 vCPUs (AMD EPYC)"}], "GGAs": [{"method": "AM05", "program": "VASP 6.6.1", "values": {"volume": 25.59, "a": 3.998, "b": 12.954, "c": 9.881}, "minus_measured": {"volume": -0.08, "a": -0.007, "b": -0.042, "c": 0.016}, "volume_above_measured_percent": -0.3}, {"method": "BLYP", "program": "our DFT code", "values": {"volume": 28.1, "a": 4.115, "b": 13.455, "c": 10.151}, "minus_measured": {"volume": 2.43, "a": 0.11, "b": 0.459, "c": 0.286}, "volume_above_measured_percent": 9.5, "vCPU_hours": 0.18, "longest_run": "Our DFT code, BLYP relaxation (10 atoms, 80 k-points, 6 steps): 44 s on 4 vCPUs (AMD EPYC)"}, {"method": "PBE", "program": "VASP 6.6.1", "values": {"volume": 26.68, "a": 4.051, "b": 13.168, "c": 10.004}, "minus_measured": {"volume": 1.01, "a": 0.046, "b": 0.172, "c": 0.139}, "volume_above_measured_percent": 3.9}, {"method": "PBE", "program": "our DFT code", "values": {"volume": 26.64, "a": 4.048, "b": 13.16, "c": 10}, "minus_measured": {"volume": 0.97, "a": 0.043, "b": 0.164, "c": 0.135}, "volume_above_measured_percent": 3.7, "vCPU_hours": 0.18, "longest_run": "Our DFT code, PBE single point with band energies (10 atoms, 96 k-points, bands at 100 k-points): 62 s on 4 vCPUs (Intel Xeon)"}, {"method": "PBEsol", "program": "our DFT code", "values": {"volume": 25.4, "a": 3.99, "b": 12.913, "c": 9.862}, "minus_measured": {"volume": -0.27, "a": -0.015, "b": -0.083, "c": -0.003}, "volume_above_measured_percent": -1.1, "vCPU_hours": 0.16, "longest_run": "Our DFT code, PBEsol relaxation (10 atoms, 80 k-points, 5 steps): 33 s on 4 vCPUs (AMD EPYC)"}, {"method": "PBEsol", "program": "VASP 6.6.1", "values": {"volume": 25.45, "a": 3.993, "b": 12.921, "c": 9.865}, "minus_measured": {"volume": -0.22, "a": -0.012, "b": -0.075, "c": 0.0}, "volume_above_measured_percent": -0.9}, {"method": "revPBE", "program": "our DFT code", "values": {"volume": 27.27, "a": 4.077, "b": 13.284, "c": 10.071}, "minus_measured": {"volume": 1.6, "a": 0.072, "b": 0.288, "c": 0.206}, "volume_above_measured_percent": 6.2, "vCPU_hours": 0.17, "longest_run": "Our DFT code, revPBE relaxation (10 atoms, 80 k-points, 6 steps): 47 s on 4 vCPUs (AMD EPYC)"}, {"method": "RPBE", "program": "our DFT code", "values": {"volume": 27.52, "a": 4.088, "b": 13.33, "c": 10.1}, "minus_measured": {"volume": 1.85, "a": 0.083, "b": 0.334, "c": 0.235}, "volume_above_measured_percent": 7.2, "vCPU_hours": 0.23, "longest_run": "Our DFT code, RPBE relaxation (10 atoms, 80 k-points, 6 steps): 2.0 min on 4 vCPUs (Intel Xeon)"}], "GGAs with dispersion forces": [{"method": "BEEF-vdW", "program": "VASP 6.6.1", "values": {"volume": 27.08, "a": 4.069, "b": 13.244, "c": 10.05}, "minus_measured": {"volume": 1.41, "a": 0.064, "b": 0.248, "c": 0.185}, "volume_above_measured_percent": 5.5}, {"method": "optB86b-vdW", "program": "VASP 6.6.1", "values": {"volume": 26.01, "a": 4.022, "b": 13.012, "c": 9.939}, "minus_measured": {"volume": 0.34, "a": 0.017, "b": 0.016, "c": 0.074}, "volume_above_measured_percent": 1.3}, {"method": "optB88-vdW", "program": "VASP 6.6.1", "values": {"volume": 26.45, "a": 4.043, "b": 13.108, "c": 9.983}, "minus_measured": {"volume": 0.78, "a": 0.038, "b": 0.112, "c": 0.118}, "volume_above_measured_percent": 3.0}, {"method": "PBE+D3", "program": "our DFT code", "values": {"volume": 25.67, "a": 4.003, "b": 12.947, "c": 9.907}, "minus_measured": {"volume": 0.0, "a": -0.002, "b": -0.049, "c": 0.042}, "volume_above_measured_percent": 0.0, "vCPU_hours": 0.31, "longest_run": "Our DFT code, PBE+D3 relaxation (10 atoms, 80 k-points, 5 steps): 88 s on 4 vCPUs (Intel Xeon)"}, {"method": "rev-vdW-DF2", "program": "VASP 6.6.1", "values": {"volume": 26.06, "a": 4.025, "b": 13.028, "c": 9.94}, "minus_measured": {"volume": 0.39, "a": 0.02, "b": 0.032, "c": 0.075}, "volume_above_measured_percent": 1.5}, {"method": "revPBE+D3", "program": "our DFT code", "values": {"volume": 25.4, "a": 3.989, "b": 12.868, "c": 9.897}, "minus_measured": {"volume": -0.27, "a": -0.016, "b": -0.128, "c": 0.032}, "volume_above_measured_percent": -1.1, "vCPU_hours": 0.16, "longest_run": "Our DFT code, revPBE+D3 relaxation (10 atoms, 80 k-points, 7 steps): 43 s on 4 vCPUs (AMD EPYC)"}, {"method": "rVV10", "program": "VASP 6.6.1", "values": {"volume": 27.15, "a": 4.078, "b": 13.233, "c": 10.062}, "minus_measured": {"volume": 1.48, "a": 0.073, "b": 0.237, "c": 0.197}, "volume_above_measured_percent": 5.7}, {"method": "vdW-DF-cx", "program": "VASP 6.6.1", "values": {"volume": 25.63, "a": 4.005, "b": 12.933, "c": 9.899}, "minus_measured": {"volume": -0.04, "a": 0.0, "b": -0.063, "c": 0.034}, "volume_above_measured_percent": -0.1}, {"method": "vdW-DF2", "program": "VASP 6.6.1", "values": {"volume": 28.7, "a": 4.149, "b": 13.538, "c": 10.218}, "minus_measured": {"volume": 3.03, "a": 0.144, "b": 0.542, "c": 0.353}, "volume_above_measured_percent": 11.8}, {"method": "vdW-DF3-opt2", "program": "VASP 6.6.1", "values": {"volume": 25.92, "a": 4.018, "b": 13.001, "c": 9.923}, "minus_measured": {"volume": 0.25, "a": 0.013, "b": 0.005, "c": 0.058}, "volume_above_measured_percent": 1.0}], "meta-GGAs": [{"method": "LAK", "program": "VASP 6.6.1", "values": {"volume": 27.41, "a": 4.085, "b": 13.321, "c": 10.076}, "minus_measured": {"volume": 1.74, "a": 0.08, "b": 0.325, "c": 0.211}, "volume_above_measured_percent": 6.8}, {"method": "MS2", "program": "VASP 6.6.1", "values": {"volume": 25.89, "a": 4.013, "b": 13.014, "c": 9.916}, "minus_measured": {"volume": 0.22, "a": 0.008, "b": 0.018, "c": 0.051}, "volume_above_measured_percent": 0.9}, {"method": "OFR2", "program": "VASP 6.6.1", "values": {"volume": 25.55, "a": 3.997, "b": 12.957, "c": 9.866}, "minus_measured": {"volume": -0.12, "a": -0.008, "b": -0.039, "c": 0.001}, "volume_above_measured_percent": -0.5}, {"method": "r²SCAN", "program": "our DFT code", "values": {"volume": 26.36, "a": 4.036, "b": 13.111, "c": 9.964}, "minus_measured": {"volume": 0.69, "a": 0.031, "b": 0.115, "c": 0.099}, "volume_above_measured_percent": 2.7, "vCPU_hours": 0.17, "longest_run": "Our DFT code, r²SCAN single point (10 atoms, 192 k-points): 37 s on 4 vCPUs (Intel Xeon)"}, {"method": "r²SCAN", "program": "VASP 6.6.1", "values": {"volume": 26.44, "a": 4.041, "b": 13.123, "c": 9.97}, "minus_measured": {"volume": 0.77, "a": 0.036, "b": 0.127, "c": 0.105}, "volume_above_measured_percent": 3.0}, {"method": "r²SCAN+D3", "program": "our DFT code", "values": {"volume": 25.95, "a": 4.017, "b": 13.023, "c": 9.919}, "minus_measured": {"volume": 0.28, "a": 0.012, "b": 0.027, "c": 0.054}, "volume_above_measured_percent": 1.1, "vCPU_hours": 0.14, "longest_run": "Our DFT code, r²SCAN+D3 single point (10 atoms, 192 k-points): 38 s on 4 vCPUs (Intel Xeon)"}, {"method": "r²SCAN+D4", "program": "our DFT code", "values": {"volume": 26.12, "a": 4.025, "b": 13.06, "c": 9.937}, "minus_measured": {"volume": 0.45, "a": 0.02, "b": 0.064, "c": 0.072}, "volume_above_measured_percent": 1.7, "vCPU_hours": 0.13, "longest_run": "Our DFT code, r²SCAN+D4 single point (10 atoms, 48 k-points, spin-polarised): 30 s on 4 vCPUs (Intel Xeon)"}, {"method": "r²SCAN+rVV10", "program": "our DFT code", "values": {"volume": 25.99, "a": 4.02, "b": 13.026, "c": 9.926}, "minus_measured": {"volume": 0.32, "a": 0.015, "b": 0.03, "c": 0.061}, "volume_above_measured_percent": 1.2, "vCPU_hours": 0.15, "longest_run": "Our DFT code, r²SCAN+rVV10 single point (10 atoms, 192 k-points): 38 s on 4 vCPUs (Intel Xeon)"}, {"method": "SCAN", "program": "VASP 6.6.1", "values": {"volume": 26.16, "a": 4.028, "b": 13.067, "c": 9.938}, "minus_measured": {"volume": 0.49, "a": 0.023, "b": 0.071, "c": 0.073}, "volume_above_measured_percent": 1.9}], "hybrid functionals": [{"method": "B3LYP", "program": "our DFT code", "values": {"volume": 27.59, "a": 4.093, "b": 13.375, "c": 10.079}, "minus_measured": {"volume": 1.92, "a": 0.088, "b": 0.379, "c": 0.214}, "volume_above_measured_percent": 7.5, "vCPU_hours": 2.1, "longest_run": "Our DFT code, B3LYP relaxation (10 atoms, 48 k-points, 6 steps): 4.9 min on 16 vCPUs (AMD EPYC)"}, {"method": "HSE06", "program": "our DFT code", "values": {"volume": 26.38, "a": 4.038, "b": 13.128, "c": 9.953}, "minus_measured": {"volume": 0.71, "a": 0.033, "b": 0.132, "c": 0.088}, "volume_above_measured_percent": 2.8, "vCPU_hours": 2.0, "longest_run": "Our DFT code, HSE06 relaxation (10 atoms, 48 k-points, 4 steps): 5.4 min on 16 vCPUs (Intel Xeon)"}, {"method": "HSE06+D3", "program": "our DFT code", "values": {"volume": 25.18, "a": 3.981, "b": 12.869, "c": 9.832}, "minus_measured": {"volume": -0.49, "a": -0.024, "b": -0.127, "c": -0.033}, "volume_above_measured_percent": -1.9, "vCPU_hours": 2.4, "longest_run": "Our DFT code, HSE06+D3 relaxation (10 atoms, 48 k-points, 6 steps): 6.5 min on 16 vCPUs (AMD EPYC)"}, {"method": "HSEsol", "program": "our DFT code", "values": {"volume": 25.59, "a": 4.002, "b": 12.976, "c": 9.857}, "minus_measured": {"volume": -0.08, "a": -0.003, "b": -0.02, "c": -0.008}, "volume_above_measured_percent": -0.3, "vCPU_hours": 2.6, "longest_run": "Our DFT code, HSEsol relaxation (10 atoms, 48 k-points, 6 steps): 7.9 min on 16 vCPUs (Intel Xeon)"}, {"method": "PBE0", "program": "our DFT code", "values": {"volume": 26.39, "a": 4.039, "b": 13.128, "c": 9.954}, "minus_measured": {"volume": 0.72, "a": 0.034, "b": 0.132, "c": 0.089}, "volume_above_measured_percent": 2.8, "vCPU_hours": 2.6, "longest_run": "Our DFT code, PBE0 relaxation (10 atoms, 48 k-points, 4 steps): 6.7 min on 16 vCPUs (AMD EPYC)"}, {"method": "r²SCAN0", "program": "our DFT code", "values": {"volume": 26.33, "a": 4.037, "b": 13.119, "c": 9.943}, "minus_measured": {"volume": 0.66, "a": 0.032, "b": 0.123, "c": 0.078}, "volume_above_measured_percent": 2.5, "vCPU_hours": 2.5, "longest_run": "Our DFT code, r²SCAN0 relaxation (10 atoms, 48 k-points, 4 steps): 3.2 min on 16 vCPUs (AMD EPYC)"}, {"method": "r²SCANh", "program": "our DFT code", "values": {"volume": 26.36, "a": 4.037, "b": 13.115, "c": 9.955}, "minus_measured": {"volume": 0.69, "a": 0.032, "b": 0.119, "c": 0.09}, "volume_above_measured_percent": 2.7, "vCPU_hours": 4.1, "longest_run": "Our DFT code, r²SCANh relaxation (10 atoms, 48 k-points, 4 steps): 12 min on 16 vCPUs (AMD EPYC)"}]}, "without_a_value": [{"methods": ["HSE06 in VASP"], "why": "Our set-up doesn't run it."}, {"methods": ["r²SCAN in ABINIT"], "why": "Our set-up doesn't run it."}, {"methods": ["revTPSS in VASP"], "why": "Our set-up doesn't run it."}, {"methods": ["r²SCAN-L in VASP"], "why": "Our set-up doesn't run it."}]}